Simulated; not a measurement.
{"formula": "CaGa2O4", "space_group": "Pna2_1", "property": "cell", "units": {"volume": "Å³ per atom", "a": "Å", "b": "Å", "c": "Å"}, "notes": ["The measured volume is a single paper's, mostly at room temperature, and other papers' can differ from it by 1 or 2%.", "A calculated cell leaves out zero-point and thermal expansion, unless its method names them.", "The starting structure is a measured one from the Crystallography Open Database, with 56 atoms in the primitive cell.", "A method without structure_from relaxed the crystal itself. Its time sums all of its runs on this crystal, with any search of magnetic orders. A method with structure_from starts from that ground state, whose runs its time leaves out, and so does one with relaxed_again_from, which then relaxes the crystal by its own method. Runs on elements and free atoms, which many crystals share, are mostly left out too. Machines differ, so like runs' times can differ severalfold. K-points are counted before symmetry."], "measured": [{"quantity": "volume", "value": 12.7, "conditions": "at an unlisted temperature", "source": "Zeitschrift für anorganische und allgemeine Chemie, 1973; COD 2002270"}, {"quantity": "a", "value": 10.189, "conditions": "at an unlisted temperature", "source": "Zeitschrift für anorganische und allgemeine Chemie, 1973; COD 2002270"}, {"quantity": "b", "value": 7.725, "conditions": "at an unlisted temperature", "source": "Zeitschrift für anorganische und allgemeine Chemie, 1973; COD 2002270"}, {"quantity": "c", "value": 9.032, "conditions": "at an unlisted temperature", "source": "Zeitschrift für anorganische und allgemeine Chemie, 1973; COD 2002270"}], "calculated": {"the local density approximation": [{"method": "LDA", "program": "dft", "values": {"volume": 12.43, "a": 10.21, "b": 7.571, "c": 9.004}, "minus_measured": {"volume": -0.27, "a": 0.021, "b": -0.154, "c": -0.028}, "volume_above_measured_percent": -2.1, "vCPU_hours": 0.88, "longest_run": "LDA single point with band energies (56 atoms, 3×3×3 k-mesh, bands at 48 k-points): 88 s on 16 vCPUs (AMD EPYC)"}], "GGAs": [{"method": "BLYP", "program": "dft", "values": {"volume": 14.0, "a": 10.521, "b": 7.952, "c": 9.371}, "minus_measured": {"volume": 1.3, "a": 0.332, "b": 0.227, "c": 0.339}, "volume_above_measured_percent": 10.3, "vCPU_hours": 1.6, "longest_run": "BLYP single point with band energies (56 atoms, 3×3×3 k-mesh, bands at 47 k-points): 3.6 min on 16 vCPUs (AMD EPYC)"}, {"method": "PBE", "program": "dft", "values": {"volume": 13.56, "a": 10.433, "b": 7.86, "c": 9.263}, "minus_measured": {"volume": 0.86, "a": 0.244, "b": 0.135, "c": 0.231}, "volume_above_measured_percent": 6.8, "vCPU_hours": 1.1, "longest_run": "PBE single point (56 atoms, 54 k-points): 64 s on 16 vCPUs (Intel Xeon)"}, {"method": "PBEsol", "program": "dft", "values": {"volume": 12.96, "a": 10.313, "b": 7.715, "c": 9.124}, "minus_measured": {"volume": 0.26, "a": 0.124, "b": -0.01, "c": 0.092}, "volume_above_measured_percent": 2.1, "vCPU_hours": 1.1, "longest_run": "PBEsol relaxation (56 atoms, 3×3×3 k-mesh, 5 steps): 65 s on 16 vCPUs (AMD EPYC)"}, {"method": "revPBE", "program": "dft", "values": {"volume": 13.98, "a": 10.508, "b": 7.968, "c": 9.347}, "minus_measured": {"volume": 1.28, "a": 0.319, "b": 0.243, "c": 0.315}, "volume_above_measured_percent": 10.1, "vCPU_hours": 0.97, "longest_run": "revPBE single point with band energies (56 atoms, 3×3×3 k-mesh, bands at 47 k-points): 64 s on 16 vCPUs (AMD EPYC)"}, {"method": "RPBE", "program": "dft", "values": {"volume": 14.11, "a": 10.536, "b": 8, "c": 9.376}, "minus_measured": {"volume": 1.41, "a": 0.347, "b": 0.275, "c": 0.344}, "volume_above_measured_percent": 11.2, "vCPU_hours": 0.9, "longest_run": "RPBE single point (56 atoms, 3×3×3 k-mesh, spin-polarised): 60 s on 16 vCPUs (Intel Xeon)"}], "GGAs with dispersion forces": [{"method": "PBE+D3", "program": "dft", "values": {"volume": 13.17, "a": 10.381, "b": 7.74, "c": 9.177}, "minus_measured": {"volume": 0.47, "a": 0.192, "b": 0.015, "c": 0.145}, "volume_above_measured_percent": 3.7, "vCPU_hours": 0.83, "longest_run": "PBE+D3 single point with band energies (56 atoms, 3×3×3 k-mesh, bands at 48 k-points): 48 s on 16 vCPUs (AMD EPYC)"}, {"method": "revPBE+D3", "program": "dft", "values": {"volume": 13.19, "a": 10.399, "b": 7.739, "c": 9.179}, "minus_measured": {"volume": 0.49, "a": 0.21, "b": 0.014, "c": 0.147}, "volume_above_measured_percent": 3.9, "vCPU_hours": 1.1, "longest_run": "revPBE+D3 relaxation (56 atoms, 3×3×3 k-mesh, 5 steps): 63 s on 16 vCPUs (AMD EPYC)"}], "meta-GGAs": [{"method": "r²SCAN", "program": "dft", "values": {"volume": 13.02, "a": 10.329, "b": 7.727, "c": 9.133}, "minus_measured": {"volume": 0.32, "a": 0.14, "b": 0.002, "c": 0.101}, "volume_above_measured_percent": 2.5, "vCPU_hours": 0.54, "H100_GPU_hours": 0.0012, "longest_run": "r²SCAN single point (56 atoms, 3×3×3 k-mesh, spin-polarised): 93 s on 4 vCPUs (AMD EPYC 9R45)"}, {"method": "r²SCAN+D3", "program": "dft", "values": {"volume": 12.84, "a": 10.308, "b": 7.673, "c": 9.093}, "minus_measured": {"volume": 0.14, "a": 0.119, "b": -0.052, "c": 0.061}, "volume_above_measured_percent": 1.2, "vCPU_hours": 1.1, "longest_run": "r²SCAN+D3 single point (56 atoms, 72 k-points): 80 s on 16 vCPUs (Intel Xeon)"}, {"method": "r²SCAN+D4", "program": "dft", "values": {"volume": 12.86, "a": 10.306, "b": 7.681, "c": 9.099}, "minus_measured": {"volume": 0.16, "a": 0.117, "b": -0.044, "c": 0.067}, "volume_above_measured_percent": 1.3, "vCPU_hours": 0.97, "longest_run": "r²SCAN+D4 single point (56 atoms, 72 k-points): 54 s on 16 vCPUs (Intel Xeon)"}, {"method": "r²SCAN+rVV10", "program": "dft", "values": {"volume": 12.83, "a": 10.311, "b": 7.665, "c": 9.089}, "minus_measured": {"volume": 0.13, "a": 0.122, "b": -0.06, "c": 0.057}, "volume_above_measured_percent": 1.0, "vCPU_hours": 1.0, "longest_run": "r²SCAN+rVV10 single point with band energies (56 atoms, 3×3×3 k-mesh, bands at 48 k-points): 63 s on 16 vCPUs (AMD EPYC)"}], "hybrid functionals": [{"method": "B3LYP", "program": "dft", "values": {"volume": 13.53, "a": 10.41, "b": 7.856, "c": 9.267}, "minus_measured": {"volume": 0.83, "a": 0.221, "b": 0.131, "c": 0.235}, "volume_above_measured_percent": 6.6, "vCPU_hours": 1.5, "H100_GPU_hours": 0.0012, "longest_run": "r²SCAN single point (56 atoms, 3×3×3 k-mesh, spin-polarised): 93 s on 4 vCPUs (AMD EPYC 9R45)"}, {"method": "HSE06", "program": "dft", "values": {"volume": 13.17, "a": 10.334, "b": 7.781, "c": 9.173}, "minus_measured": {"volume": 0.47, "a": 0.145, "b": 0.056, "c": 0.141}, "volume_above_measured_percent": 3.7, "vCPU_hours": 1.4, "H100_GPU_hours": 0.0012, "longest_run": "r²SCAN single point (56 atoms, 3×3×3 k-mesh, spin-polarised): 93 s on 4 vCPUs (AMD EPYC 9R45)"}, {"method": "HSE06+D3", "program": "dft", "values": {"volume": 12.73, "a": 10.274, "b": 7.645, "c": 9.073}, "minus_measured": {"volume": 0.03, "a": 0.085, "b": -0.08, "c": 0.041}, "volume_above_measured_percent": 0.2, "vCPU_hours": 1.8, "longest_run": "r²SCAN+rVV10 single point with band energies (56 atoms, 3×3×3 k-mesh, bands at 48 k-points): 83 s on 16 vCPUs (Intel Xeon)"}, {"method": "HSEsol", "program": "dft", "values": {"volume": 12.75, "a": 10.253, "b": 7.675, "c": 9.072}, "minus_measured": {"volume": 0.05, "a": 0.064, "b": -0.05, "c": 0.04}, "volume_above_measured_percent": 0.4, "vCPU_hours": 6.7, "H100_GPU_hours": 0.0012, "longest_run": "HSEsol relaxation (56 atoms, 4 k-points, 5 steps): 13 min on 16 vCPUs (AMD EPYC)"}, {"method": "PBE0", "program": "dft", "values": {"volume": 13.15, "a": 10.332, "b": 7.776, "c": 9.169}, "minus_measured": {"volume": 0.45, "a": 0.143, "b": 0.051, "c": 0.137}, "volume_above_measured_percent": 3.6, "vCPU_hours": 1.7, "H100_GPU_hours": 0.0012, "longest_run": "r²SCAN single point with band energies (56 atoms, 3×3×3 k-mesh, bands at 47 k-points): 1.9 min on 16 vCPUs (Intel Xeon)"}, {"method": "r²SCAN0", "program": "dft", "values": {"volume": 12.85, "a": 10.278, "b": 7.696, "c": 9.096}, "minus_measured": {"volume": 0.15, "a": 0.089, "b": -0.029, "c": 0.064}, "volume_above_measured_percent": 1.2, "vCPU_hours": 1.9, "H100_GPU_hours": 0.0012, "longest_run": "r²SCAN0 relaxation (56 atoms, 4 k-points, 5 steps): 2.2 min on 16 vCPUs (AMD EPYC)"}, {"method": "r²SCANh", "program": "dft", "values": {"volume": 12.95, "a": 10.307, "b": 7.717, "c": 9.118}, "minus_measured": {"volume": 0.25, "a": 0.118, "b": -0.008, "c": 0.086}, "volume_above_measured_percent": 2.0, "vCPU_hours": 1.3, "H100_GPU_hours": 0.0012, "longest_run": "r²SCAN single point (56 atoms, 3×3×3 k-mesh, spin-polarised): 93 s on 4 vCPUs (AMD EPYC 9R45)"}]}}